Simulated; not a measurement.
{"formula": "ZrN", "space_group": "Fm-3m", "property": "cell", "units": {"volume": "Å³ per atom", "a": "Å"}, "notes": ["The measured volume is a single paper's, mostly at room temperature, and other papers' can differ from it by 1 or 2%.", "A calculated cell leaves out zero-point and thermal expansion, unless its method names them.", "The starting structure is a measured one from the Crystallography Open Database, with 2 atoms in the primitive cell.", "A method without structure_from relaxed the crystal itself. Its time sums all of its runs on this crystal, with any search of magnetic orders. A method with structure_from starts from that ground state, whose runs its time leaves out, and so does one with relaxed_again_from, which then relaxes the crystal by its own method. Runs on elements and free atoms, which many crystals share, are mostly left out too. Machines differ, so like runs' times can differ severalfold. K-points are counted before symmetry."], "measured": [{"quantity": "volume", "value": 11.99, "conditions": "at an unlisted temperature", "source": "Monatshefte für Chemie 106, 1137, 1975; COD 1538058"}, {"quantity": "a", "value": 4.578, "conditions": "at an unlisted temperature", "source": "Monatshefte für Chemie 106, 1137, 1975; COD 1538058"}], "calculated": {"learned potentials": [{"method": "MACE-MPA-0 (a learned potential that was trained on PBE), at its own relaxed structure and not DFT's", "program": "UPET 0.3.1; MACE 0.3.16; ASE 3.30", "calculation": "a look by learned potentials", "values": {"volume": 12.24}, "minus_measured": {"volume": 0.25}, "vCPU_hours": 0.27, "longest_run": "The learned potentials MACE-MPA-0, PET-MAD, PET-OMat and PET-OMATPES, relaxation in each (8 atoms): 36 s on 4 vCPUs (AMD EPYC)", "time_is_shared_with": ["PET-MAD", "PET-OMATPES", "PET-OMat"]}, {"method": "PET-MAD (a learned potential that was trained on r²SCAN), at its own relaxed structure and not DFT's", "program": "UPET 0.3.1; MACE 0.3.16; ASE 3.30", "calculation": "a look by learned potentials", "values": {"volume": 12.16}, "minus_measured": {"volume": 0.17}, "vCPU_hours": 0.27, "longest_run": "The learned potentials MACE-MPA-0, PET-MAD, PET-OMat and PET-OMATPES, relaxation in each (8 atoms): 36 s on 4 vCPUs (AMD EPYC)", "time_is_shared_with": ["PET-OMATPES", "PET-OMat", "MACE-MPA-0"]}, {"method": "PET-OMat (a learned potential that was trained on PBE), at its own relaxed structure and not DFT's", "program": "UPET 0.3.1; MACE 0.3.16; ASE 3.30", "calculation": "a look by learned potentials", "values": {"volume": 12.13}, "minus_measured": {"volume": 0.14}, "vCPU_hours": 0.27, "longest_run": "The learned potentials MACE-MPA-0, PET-MAD, PET-OMat and PET-OMATPES, relaxation in each (8 atoms): 36 s on 4 vCPUs (AMD EPYC)", "time_is_shared_with": ["PET-MAD", "PET-OMATPES", "MACE-MPA-0"]}, {"method": "PET-OMATPES (a learned potential that was trained on r²SCAN), at its own relaxed structure and not DFT's", "program": "UPET 0.3.1; MACE 0.3.16; ASE 3.30", "calculation": "a look by learned potentials", "values": {"volume": 12.07}, "minus_measured": {"volume": 0.08}, "vCPU_hours": 0.27, "longest_run": "The learned potentials MACE-MPA-0, PET-MAD, PET-OMat and PET-OMATPES, relaxation in each (8 atoms): 36 s on 4 vCPUs (AMD EPYC)", "time_is_shared_with": ["PET-MAD", "PET-OMat", "MACE-MPA-0"]}], "the local density approximation": [{"method": "LDA", "program": "our DFT code", "values": {"volume": 11.58, "a": 4.525}, "minus_measured": {"volume": -0.41, "a": -0.053}, "volume_above_measured_percent": -3.5, "vCPU_hours": 0.012, "longest_run": "Our DFT code, LDA relaxation (2 atoms, 16×16×16 k-mesh, 4 steps): 3 s on 4 vCPUs (AMD EPYC)"}], "GGAs": [{"method": "BLYP", "program": "our DFT code", "values": {"volume": 12.54, "a": 4.647}, "minus_measured": {"volume": 0.55, "a": 0.069}, "volume_above_measured_percent": 4.6, "vCPU_hours": 0.019, "longest_run": "Our DFT code, BLYP relaxation (2 atoms, 20×20×20 k-mesh, 4 steps): 7 s on 4 vCPUs (Intel Xeon)"}, {"method": "PBE", "program": "VASP 6.6.1", "values": {"volume": 12.13, "a": 4.595}, "minus_measured": {"volume": 0.14, "a": 0.017}, "volume_above_measured_percent": 1.1}, {"method": "PBE", "program": "our DFT code", "values": {"volume": 12.12, "a": 4.595}, "minus_measured": {"volume": 0.13, "a": 0.017}, "volume_above_measured_percent": 1.1, "vCPU_hours": 0.01, "longest_run": "Our DFT code, PBE relaxation (2 atoms, 15×15×15 k-mesh, 4 steps): 2 s on 4 vCPUs (AMD EPYC)"}, {"method": "PBEsol", "program": "our DFT code", "values": {"volume": 11.79, "a": 4.552}, "minus_measured": {"volume": -0.2, "a": -0.026}, "volume_above_measured_percent": -1.7, "vCPU_hours": 0.017, "longest_run": "Our DFT code, PBEsol relaxation (2 atoms, 21×21×21 k-mesh, 3 steps): 6 s on 4 vCPUs (Intel Xeon)"}, {"method": "PBEsol", "program": "VASP 6.6.1", "values": {"volume": 11.8, "a": 4.553}, "minus_measured": {"volume": -0.19, "a": -0.025}, "volume_above_measured_percent": -1.6}, {"method": "revPBE", "program": "our DFT code", "values": {"volume": 12.26, "a": 4.612}, "minus_measured": {"volume": 0.27, "a": 0.034}, "volume_above_measured_percent": 2.2, "vCPU_hours": 0.016, "longest_run": "Our DFT code, revPBE relaxation (2 atoms, 20×20×20 k-mesh, 4 steps): 4 s on 4 vCPUs (AMD EPYC)"}, {"method": "RPBE", "program": "our DFT code", "values": {"volume": 12.31, "a": 4.619}, "minus_measured": {"volume": 0.32, "a": 0.041}, "volume_above_measured_percent": 2.7, "vCPU_hours": 0.014, "longest_run": "Our DFT code, RPBE relaxation (2 atoms, 15×15×15 k-mesh, 5 steps): 3 s on 4 vCPUs (AMD EPYC)"}], "GGAs with dispersion forces": [{"method": "BEEF-vdW", "program": "VASP 6.6.1", "values": {"volume": 12.19, "a": 4.603}, "minus_measured": {"volume": 0.2, "a": 0.025}, "volume_above_measured_percent": 1.6}, {"method": "optB86b-vdW", "program": "VASP 6.6.1", "values": {"volume": 11.98, "a": 4.576}, "minus_measured": {"volume": -0.01, "a": -0.002}, "volume_above_measured_percent": -0.1}, {"method": "optB88-vdW", "program": "VASP 6.6.1", "values": {"volume": 12.13, "a": 4.595}, "minus_measured": {"volume": 0.14, "a": 0.017}, "volume_above_measured_percent": 1.1}, {"method": "PBE+D3", "program": "our DFT code", "values": {"volume": 11.84, "a": 4.559}, "minus_measured": {"volume": -0.15, "a": -0.019}, "volume_above_measured_percent": -1.2, "vCPU_hours": 0.017, "longest_run": "Our DFT code, PBE+D3 relaxation (2 atoms, 21×21×21 k-mesh, 4 steps): 4 s on 4 vCPUs (AMD EPYC)"}, {"method": "rev-vdW-DF2", "program": "VASP 6.6.1", "values": {"volume": 12.0, "a": 4.578}, "minus_measured": {"volume": 0.01, "a": 0.0}, "volume_above_measured_percent": 0.0}, {"method": "revPBE+D3", "program": "our DFT code", "values": {"volume": 11.72, "a": 4.543}, "minus_measured": {"volume": -0.27, "a": -0.035}, "volume_above_measured_percent": -2.2, "vCPU_hours": 0.023, "longest_run": "Our DFT code, revPBE+D3 relaxation (2 atoms, 21×21×21 k-mesh, 4 steps): 7 s on 4 vCPUs (Intel Xeon)"}, {"method": "rVV10", "program": "VASP 6.6.1", "values": {"volume": 12.41, "a": 4.631}, "minus_measured": {"volume": 0.42, "a": 0.053}, "volume_above_measured_percent": 3.5}, {"method": "vdW-DF-cx", "program": "VASP 6.6.1", "values": {"volume": 11.88, "a": 4.563}, "minus_measured": {"volume": -0.11, "a": -0.015}, "volume_above_measured_percent": -1.0}, {"method": "vdW-DF2", "program": "VASP 6.6.1", "values": {"volume": 12.85, "a": 4.684}, "minus_measured": {"volume": 0.86, "a": 0.106}, "volume_above_measured_percent": 7.1}, {"method": "vdW-DF3-opt2", "program": "VASP 6.6.1", "values": {"volume": 11.96, "a": 4.574}, "minus_measured": {"volume": -0.03, "a": -0.004}, "volume_above_measured_percent": -0.3}], "meta-GGAs": [{"method": "LAK", "program": "VASP 6.6.1", "values": {"volume": 12.38, "a": 4.627}, "minus_measured": {"volume": 0.39, "a": 0.049}, "volume_above_measured_percent": 3.2}, {"method": "MS2", "program": "VASP 6.6.1", "values": {"volume": 11.96, "a": 4.573}, "minus_measured": {"volume": -0.03, "a": -0.005}, "volume_above_measured_percent": -0.3}, {"method": "OFR2", "program": "VASP 6.6.1", "values": {"volume": 11.96, "a": 4.574}, "minus_measured": {"volume": -0.03, "a": -0.004}, "volume_above_measured_percent": -0.3}, {"method": "revTPSS", "program": "VASP 6.6.1", "values": {"volume": 12.02, "a": 4.581}, "minus_measured": {"volume": 0.03, "a": 0.003}, "volume_above_measured_percent": 0.2}, {"method": "r²SCAN", "program": "our DFT code", "values": {"volume": 12.06, "a": 4.586}, "minus_measured": {"volume": 0.07, "a": 0.008}, "volume_above_measured_percent": 0.5, "vCPU_hours": 0.026, "longest_run": "Our DFT code, r²SCAN relaxation (2 atoms, 20×20×20 k-mesh, 4 steps): 6 s on 4 vCPUs (AMD EPYC)"}, {"method": "r²SCAN", "program": "VASP 6.6.1", "values": {"volume": 12.06, "a": 4.586}, "minus_measured": {"volume": 0.07, "a": 0.008}, "volume_above_measured_percent": 0.5}, {"method": "r²SCAN", "program": "ABINIT 10.8.3", "values": {"volume": 12.06, "a": 4.586}, "minus_measured": {"volume": 0.07, "a": 0.008}, "volume_above_measured_percent": 0.5}, {"method": "r²SCAN+D3", "program": "our DFT code", "values": {"volume": 11.93, "a": 4.57}, "minus_measured": {"volume": -0.06, "a": -0.008}, "volume_above_measured_percent": -0.5, "vCPU_hours": 0.028, "longest_run": "Our DFT code, r²SCAN+D3 relaxation (2 atoms, 21×21×21 k-mesh, 4 steps): 10 s on 4 vCPUs (Intel Xeon)"}, {"method": "r²SCAN+D4", "program": "our DFT code", "values": {"volume": 11.98, "a": 4.576}, "minus_measured": {"volume": -0.01, "a": -0.002}, "volume_above_measured_percent": -0.1, "vCPU_hours": 0.022, "longest_run": "Our DFT code, r²SCAN+D4 relaxation (2 atoms, 21×21×21 k-mesh, 4 steps): 5 s on 4 vCPUs (AMD EPYC)"}, {"method": "r²SCAN+rVV10", "program": "our DFT code", "values": {"volume": 11.99, "a": 4.577}, "minus_measured": {"volume": 0.0, "a": -0.001}, "volume_above_measured_percent": 0.0, "vCPU_hours": 0.021, "longest_run": "Our DFT code, r²SCAN+rVV10 relaxation (2 atoms, 15×15×15 k-mesh, 5 steps): 5 s on 4 vCPUs (AMD EPYC)"}, {"method": "r²SCAN-L", "program": "VASP 6.6.1", "values": {"volume": 12.07, "a": 4.588}, "minus_measured": {"volume": 0.08, "a": 0.01}, "volume_above_measured_percent": 0.6}, {"method": "SCAN", "program": "VASP 6.6.1", "values": {"volume": 12.04, "a": 4.584}, "minus_measured": {"volume": 0.05, "a": 0.006}, "volume_above_measured_percent": 0.4}], "hybrid functionals": [{"method": "B3LYP", "program": "our DFT code", "values": {"volume": 12.23, "a": 4.609}, "minus_measured": {"volume": 0.24, "a": 0.031}, "volume_above_measured_percent": 2.0, "vCPU_hours": 0.33, "longest_run": "Our DFT code, B3LYP relaxation (2 atoms, 12×12×12 k-mesh, 4 steps): 66 s on 16 vCPUs (AMD EPYC)"}, {"method": "HSE06", "program": "our DFT code", "values": {"volume": 11.87, "a": 4.562}, "minus_measured": {"volume": -0.12, "a": -0.016}, "volume_above_measured_percent": -1.1, "vCPU_hours": 0.58, "longest_run": "Our DFT code, HSE06 relaxation (2 atoms, 12×12×12 k-mesh, 4 steps): 2.0 min on 16 vCPUs (Intel Xeon)"}, {"method": "HSE06", "program": "VASP 6.6.1", "values": {"volume": 11.86, "a": 4.561}, "minus_measured": {"volume": -0.13, "a": -0.017}, "volume_above_measured_percent": -1.1}, {"method": "HSE06+D3", "program": "our DFT code", "values": {"volume": 11.51, "a": 4.516}, "minus_measured": {"volume": -0.48, "a": -0.062}, "volume_above_measured_percent": -4.0, "vCPU_hours": 0.88, "longest_run": "Our DFT code, HSE06+D3 relaxation (2 atoms, 12×12×12 k-mesh, 5 steps): 3.1 min on 16 vCPUs (Intel Xeon)"}, {"method": "HSEsol", "program": "our DFT code", "values": {"volume": 11.67, "a": 4.536}, "minus_measured": {"volume": -0.32, "a": -0.042}, "volume_above_measured_percent": -2.7, "vCPU_hours": 0.53, "longest_run": "Our DFT code, HSEsol relaxation (2 atoms, 12×12×12 k-mesh, 5 steps): 1.9 min on 16 vCPUs (Intel Xeon)"}, {"method": "PBE0", "program": "our DFT code", "values": {"volume": 11.87, "a": 4.562}, "minus_measured": {"volume": -0.12, "a": -0.016}, "volume_above_measured_percent": -1.0, "vCPU_hours": 0.29, "longest_run": "Our DFT code, PBE0 relaxation (2 atoms, 12×12×12 k-mesh, 4 steps): 55 s on 16 vCPUs (AMD EPYC)"}, {"method": "r²SCAN0", "program": "our DFT code", "values": {"volume": 11.87, "a": 4.563}, "minus_measured": {"volume": -0.12, "a": -0.015}, "volume_above_measured_percent": -1.0, "vCPU_hours": 0.46, "longest_run": "Our DFT code, r²SCAN0 relaxation (2 atoms, 12×12×12 k-mesh, 4 steps): 94 s on 16 vCPUs (Intel Xeon)"}, {"method": "r²SCANh", "program": "our DFT code", "values": {"volume": 11.98, "a": 4.576}, "minus_measured": {"volume": -0.01, "a": -0.002}, "volume_above_measured_percent": -0.1, "vCPU_hours": 0.5, "longest_run": "Our DFT code, r²SCANh relaxation (2 atoms, 12×12×12 k-mesh, 4 steps): 1.7 min on 16 vCPUs (AMD EPYC)"}]}, "without_a_value": [{"methods": ["AM05 in VASP"], "why": "It gave no result. The electrons did not reach self-consistency."}]}